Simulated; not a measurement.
{"formula": "HgTe", "space_group": "F-43m", "property": "heat capacity and entropy", "units": {"heat capacity": "J/(K·mol of atoms)"}, "notes": ["A measured heat capacity is at constant pressure, and so tends to lie above one at constant volume. It also includes any share of the spins and of the conduction electrons.", "The starting structure is a measured one from the Crystallography Open Database, with 2 atoms in the primitive cell.", "A method without structure_from relaxed the crystal itself. Its time sums all of its runs on this crystal, with any search of magnetic orders. A method with structure_from starts from that ground state, whose runs its time leaves out, and so does one with relaxed_again_from, which then relaxes the crystal by its own method. Runs on elements and free atoms, which many crystals share, are mostly left out too. Machines differ, so like runs' times can differ severalfold. K-points are counted before symmetry."], "measured": [{"quantity": "heat capacity", "value": 26.58, "conditions": "at 300 K", "source": "quoted by Adachi, Properties of Semiconductor Alloys, 2009"}], "calculated": {"learned potentials": [{"method": "PET-MAD, harmonic, at constant volume, on a structure that the potential relaxed and DFT didn't, at 298 K", "program": "the learned potential PET-MAD", "relaxed_again_from": "r²SCAN+rVV10", "calculation": "harmonic phonons in a learned potential", "values": {"heat capacity": 24.5}, "minus_measured": {"heat capacity": -2.1}, "vCPU_hours": 0.031, "longest_run": "phonopy, phonon spectrum and thermal properties from given force constants (2 atoms): 2 s on 4 vCPUs (AMD EPYC)"}, {"method": "PET-OMat, harmonic, at constant volume, on a structure that the potential relaxed and DFT didn't, at 298 K", "program": "the learned potential PET-OMat", "relaxed_again_from": "r²SCAN+rVV10", "calculation": "harmonic phonons in a learned potential", "values": {"heat capacity": 24.6}, "minus_measured": {"heat capacity": -2.0}, "vCPU_hours": 0.021, "longest_run": "phonopy, phonon dispersion from given force constants (2 atoms): 2 s on 4 vCPUs (AMD EPYC)"}, {"method": "PET-OMat, quasi-harmonic to first order, at constant pressure, on a structure that the potential relaxed and DFT didn't, at 300 K", "program": "the learned potential PET-OMat", "relaxed_again_from": "r²SCAN+rVV10", "calculation": "quasi-harmonic phonons in a learned potential", "values": {"heat capacity": 24.9}, "minus_measured": {"heat capacity": -1.7}, "vCPU_hours": 0.04, "longest_run": "The learned potential PET-OMat, relaxation, and quasi-harmonic phonons in supercells (2-atom unit cell): 29 s on 4 vCPUs (AMD EPYC)"}], "GGAs": [{"method": "PBEsol, quasi-harmonic to first order, at constant pressure, with the electrons' part, if any, at 300 K, on the crystal relaxed again in that", "program": "The DFT code; the learned potential PET-OMAD; the learned potential PET-MAD; the learned potential PET-OMat", "relaxed_again_from": "r²SCAN+rVV10", "calculation": "quasi-harmonic phonons", "notes": ["Learned potentials only chose its wavevectors and screened its stability."], "values": {"heat capacity": 24.6}, "minus_measured": {"heat capacity": -2.0}, "vCPU_hours": 2.3, "longest_run": "PBEsol single point (12 atoms, 100 k-points): 2.2 min on 4 vCPUs (Intel Xeon)"}]}, "without_a_value": [{"methods": ["quasi-harmonic phonons (functional: r2SCAN)", "quasi-harmonic phonons in a learned potential (potential: PET-MAD)", "quasi-harmonic phonons in a learned potential (potential: PET-OMAD)"], "why": "It ran, and gave no value of this that we count. Its report says: The expansion isn't settled, since some modes change so steeply with strain that the approximation fails by 300 K, as it does near a soft mode or in a very anharmonic crystal."}, {"methods": ["harmonic phonons in a learned potential (potential: PET-OMAD)"], "why": "It ran, and gave no value of this that we count. Its report says: The following don't count as values, since they need every mode to be real."}]}